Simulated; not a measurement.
{"formula": "CdCO3", "space_group": "R-3c", "property": "formation and cohesive energy", "units": {"formation energy": "eV per atom", "cohesive energy": "eV per atom"}, "notes": ["A measured enthalpy of formation is usually for about 298 K, and from the elements in their standard states. It includes zero-point motion and the heat that the compound and its elements take up from 0 K, which a calculated formation energy leaves out.", "The measured volume is a single paper's, mostly at room temperature, and other papers' can differ from it by 1 or 2%.", "The starting structure is a measured one from the Crystallography Open Database, with 10 atoms in the primitive cell.", "A method without structure_from relaxed the crystal itself. Its time sums all of its runs on this crystal, with any search of magnetic orders. A method with structure_from starts from that ground state, whose runs its time leaves out, and so does one with relaxed_again_from, which then relaxes the crystal by its own method. Runs on elements and free atoms, which many crystals share, are mostly left out too. Machines differ, so like runs' times can differ severalfold. K-points are counted before symmetry."], "measured": [{"quantity": "enthalpy of formation", "value": -1.559, "conditions": "at 298.15 K, from solubility measurements, taken here to be of the form with space group R-3c", "source": "assessed by Gamsjäger et al., Journal of Physical and Chemical Reference Data, 2011"}, {"quantity": "cohesive energy", "value": 4.83, "conditions": "as an enthalpy, which we made from the first enthalpy of formation above and the elements' measured enthalpies of atomisation at 298 K", "source": "for the elements, Cox et al., CODATA Key Values for Thermodynamics, 1989", "remark": "Vibrations, and the free atoms' spin–orbit coupling, usually put such a value below the cohesive energy that is calculated without them, most of all with light or with heavy elements."}], "calculated": {"learned potentials": [{"method": "MACE-MPA-0 (a learned potential that was trained on PBE), at its own relaxed structure and not DFT's", "program": "UPET 0.3.1; MACE 0.3.16; ASE 3.30", "values": {"formation energy": -1.282}, "minus_measured": {"formation energy": 0.277}, "vCPU_hours": 0.29, "longest_run": "The learned potentials MACE-MPA-0, PET-MAD, PET-OMat and PET-OMATPES, relaxation in each (8 atoms): 48 s on 4 vCPUs (AMD EPYC)", "time_is_shared_with": ["PET-MAD", "PET-OMATPES", "PET-OMat"]}, {"method": "PET-MAD (a learned potential that was trained on r²SCAN), at its own relaxed structure and not DFT's", "program": "UPET 0.3.1; MACE 0.3.16; ASE 3.30", "values": {"formation energy": -1.513}, "minus_measured": {"formation energy": 0.046}, "vCPU_hours": 0.29, "longest_run": "The learned potentials MACE-MPA-0, PET-MAD, PET-OMat and PET-OMATPES, relaxation in each (8 atoms): 48 s on 4 vCPUs (AMD EPYC)", "time_is_shared_with": ["PET-OMATPES", "PET-OMat", "MACE-MPA-0"]}, {"method": "PET-OMat (a learned potential that was trained on PBE), at its own relaxed structure and not DFT's", "program": "UPET 0.3.1; MACE 0.3.16; ASE 3.30", "values": {"formation energy": -1.344}, "minus_measured": {"formation energy": 0.215}, "vCPU_hours": 0.29, "longest_run": "The learned potentials MACE-MPA-0, PET-MAD, PET-OMat and PET-OMATPES, relaxation in each (8 atoms): 48 s on 4 vCPUs (AMD EPYC)", "time_is_shared_with": ["PET-MAD", "PET-OMATPES", "MACE-MPA-0"]}, {"method": "PET-OMATPES (a learned potential that was trained on r²SCAN), at its own relaxed structure and not DFT's", "program": "UPET 0.3.1; MACE 0.3.16; ASE 3.30", "values": {"formation energy": -1.457}, "minus_measured": {"formation energy": 0.102}, "vCPU_hours": 0.29, "longest_run": "The learned potentials MACE-MPA-0, PET-MAD, PET-OMat and PET-OMATPES, relaxation in each (8 atoms): 48 s on 4 vCPUs (AMD EPYC)", "time_is_shared_with": ["PET-MAD", "PET-OMat", "MACE-MPA-0"]}], "the local density approximation": [{"method": "LDA", "program": "our DFT code", "notes": ["Its PAW files were made for PBE, and in tests two programs' LDA formation energies typically differed by 0.01 eV per atom, and by 0.02 in oxides."], "values": {"formation energy": -1.612}, "minus_measured": {"formation energy": -0.053}, "volume_above_measured_percent": -4.2, "vCPU_hours": 0.031, "longest_run": "Our DFT code, LDA relaxation (10 atoms, 108 k-points, 5 steps): 10 s on 4 vCPUs (AMD EPYC)"}], "GGAs": [{"method": "BLYP", "program": "our DFT code", "values": {"formation energy": -1.349}, "minus_measured": {"formation energy": 0.21}, "volume_above_measured_percent": 8.7, "vCPU_hours": 0.034, "longest_run": "Our DFT code, BLYP relaxation (10 atoms, 108 k-points, 7 steps): 12 s on 4 vCPUs (AMD EPYC)"}, {"method": "PBE", "program": "VASP 6.6.1", "values": {"formation energy": -1.35}, "minus_measured": {"formation energy": 0.209}, "volume_above_measured_percent": 5.2}, {"method": "PBE", "program": "our DFT code", "values": {"formation energy": -1.35}, "minus_measured": {"formation energy": 0.209}, "volume_above_measured_percent": 5.3, "vCPU_hours": 0.034, "longest_run": "Our DFT code, PBE relaxation (10 atoms, 108 k-points, 5 steps): 10 s on 4 vCPUs (AMD EPYC)"}, {"method": "PBEsol", "program": "our DFT code", "values": {"formation energy": -1.411}, "minus_measured": {"formation energy": 0.148}, "volume_above_measured_percent": 0.2, "vCPU_hours": 0.028, "longest_run": "Our DFT code, PBEsol relaxation (10 atoms, 108 k-points, 4 steps): 8 s on 4 vCPUs (AMD EPYC)"}, {"method": "PBEsol", "program": "VASP 6.6.1", "values": {"formation energy": -1.413}, "minus_measured": {"formation energy": 0.146}, "volume_above_measured_percent": 0.2}, {"method": "revPBE", "program": "our DFT code", "values": {"formation energy": -1.237}, "minus_measured": {"formation energy": 0.322}, "volume_above_measured_percent": 9.1, "vCPU_hours": 0.038, "longest_run": "Our DFT code, revPBE relaxation (10 atoms, 108 k-points, 7 steps): 12 s on 4 vCPUs (AMD EPYC)"}, {"method": "RPBE", "program": "our DFT code", "values": {"formation energy": -1.238}, "minus_measured": {"formation energy": 0.321}, "volume_above_measured_percent": 10.4, "vCPU_hours": 0.034, "longest_run": "Our DFT code, RPBE relaxation (10 atoms, 108 k-points, 7 steps): 10 s on 4 vCPUs (AMD EPYC)"}], "GGAs with dispersion forces": [{"method": "BEEF-vdW", "program": "VASP 6.6.1", "values": {"formation energy": -1.37}, "minus_measured": {"formation energy": 0.189}, "volume_above_measured_percent": 7.1}, {"method": "optB86b-vdW", "program": "VASP 6.6.1", "values": {"formation energy": -1.458}, "minus_measured": {"formation energy": 0.101}, "volume_above_measured_percent": 1.5}, {"method": "optB88-vdW", "program": "VASP 6.6.1", "values": {"formation energy": -1.49}, "minus_measured": {"formation energy": 0.069}, "volume_above_measured_percent": 2.4}, {"method": "PBE+D3", "program": "our DFT code", "values": {"formation energy": -1.386}, "minus_measured": {"formation energy": 0.173}, "volume_above_measured_percent": 3.0, "vCPU_hours": 0.028, "longest_run": "Our DFT code, PBE+D3 single point (10 atoms, 108 k-points, spin-polarised): 6 s on 4 vCPUs (AMD EPYC)"}, {"method": "rev-vdW-DF2", "program": "VASP 6.6.1", "values": {"formation energy": -1.445}, "minus_measured": {"formation energy": 0.114}, "volume_above_measured_percent": 1.9}, {"method": "revPBE+D3", "program": "our DFT code", "values": {"formation energy": -1.31}, "minus_measured": {"formation energy": 0.249}, "volume_above_measured_percent": 3.9, "vCPU_hours": 0.033, "longest_run": "Our DFT code, revPBE+D3 relaxation (10 atoms, 108 k-points, 5 steps): 7 s on 4 vCPUs (AMD EPYC)"}, {"method": "rVV10", "program": "VASP 6.6.1", "values": {"formation energy": -1.463}, "minus_measured": {"formation energy": 0.096}, "volume_above_measured_percent": 3.9}, {"method": "vdW-DF-cx", "program": "VASP 6.6.1", "values": {"formation energy": -1.415}, "minus_measured": {"formation energy": 0.144}, "volume_above_measured_percent": 0.7}, {"method": "vdW-DF2", "program": "VASP 6.6.1", "values": {"formation energy": -1.461}, "minus_measured": {"formation energy": 0.098}, "volume_above_measured_percent": 8.7}, {"method": "vdW-DF3-opt2", "program": "VASP 6.6.1", "values": {"formation energy": -1.472}, "minus_measured": {"formation energy": 0.087}, "volume_above_measured_percent": 1.1}, {"method": "BEEF-vdW, with its ensemble's spread", "program": "VASP 6.6.1", "relaxed_again_from": "r²SCAN", "uncertainty_of_the_calculation": {"formation energy": 0.14}, "values": {"formation energy": -1.37}, "minus_measured": {"formation energy": 0.189}}], "meta-GGAs": [{"method": "LAK", "program": "VASP 6.6.1", "values": {"formation energy": -1.597}, "minus_measured": {"formation energy": -0.038}, "volume_above_measured_percent": 3.4}, {"method": "MS2", "program": "VASP 6.6.1", "values": {"formation energy": -1.344}, "minus_measured": {"formation energy": 0.215}, "volume_above_measured_percent": 1.0}, {"method": "revTPSS", "program": "VASP 6.6.1", "notes": ["In our tests this functional took one or more elements, which it isn't run on, to energies that seem too low by over 0.1 eV per atom. A compound could do the same."], "values": {"formation energy": -1.316}, "minus_measured": {"formation energy": 0.243}, "volume_above_measured_percent": 2.5}, {"method": "r²SCAN", "program": "our DFT code", "values": {"formation energy": -1.508, "cohesive energy": 4.95}, "minus_measured": {"formation energy": 0.051, "cohesive energy": 0.12}, "volume_above_measured_percent": 0.9, "vCPU_hours": 0.052, "longest_run": "Our DFT code, r²SCAN relaxation (10 atoms, 108 k-points, 5 steps): 13 s on 4 vCPUs (AMD EPYC)"}, {"method": "r²SCAN", "program": "VASP 6.6.1", "values": {"formation energy": -1.503, "cohesive energy": 4.92}, "minus_measured": {"formation energy": 0.056, "cohesive energy": 0.09}, "volume_above_measured_percent": 0.9}, {"method": "r²SCAN", "program": "ABINIT 10.8.3", "notes": ["With this program's PAW files, the formation energies of some oxides, nitrides and fluorides lay 0.04 to 0.07 eV per atom from another program's in tests."], "values": {"formation energy": -1.503}, "minus_measured": {"formation energy": 0.056}, "volume_above_measured_percent": 1.1}, {"method": "r²SCAN+D3", "program": "our DFT code", "values": {"formation energy": -1.525}, "minus_measured": {"formation energy": 0.034}, "volume_above_measured_percent": 0.1, "vCPU_hours": 0.047, "longest_run": "Our DFT code, r²SCAN+D3 single point (10 atoms, 108 k-points, spin-polarised): 11 s on 4 vCPUs (AMD EPYC)"}, {"method": "r²SCAN+D4", "program": "our DFT code", "values": {"formation energy": -1.537}, "minus_measured": {"formation energy": 0.022}, "volume_above_measured_percent": 0.0, "vCPU_hours": 0.046, "longest_run": "Our DFT code, r²SCAN+D4 single point (10 atoms, 108 k-points, spin-polarised): 11 s on 4 vCPUs (AMD EPYC)"}, {"method": "r²SCAN+rVV10", "program": "our DFT code", "values": {"formation energy": -1.547, "cohesive energy": 5.06}, "minus_measured": {"formation energy": 0.012, "cohesive energy": 0.23}, "volume_above_measured_percent": -0.5, "vCPU_hours": 0.088, "longest_run": "Our DFT code, r²SCAN+rVV10 single point (10 atoms, 108 k-points, spin-polarised): 24 s on 4 vCPUs (AMD EPYC)"}, {"method": "SCAN", "program": "VASP 6.6.1", "values": {"formation energy": -1.518}, "minus_measured": {"formation energy": 0.041}, "volume_above_measured_percent": 0.2}], "hybrid functionals": [{"method": "B3LYP", "program": "our DFT code", "values": {"formation energy": -1.455}, "minus_measured": {"formation energy": 0.104}, "volume_above_measured_percent": 4.7, "vCPU_hours": 0.19, "longest_run": "Our DFT code, B3LYP relaxation (10 atoms, 25 k-points, 4 steps): 21 s on 16 vCPUs (AMD EPYC)"}, {"method": "HSE06", "program": "our DFT code", "values": {"formation energy": -1.422}, "minus_measured": {"formation energy": 0.137}, "volume_above_measured_percent": 2.1, "vCPU_hours": 0.29, "longest_run": "Our DFT code, HSE06 relaxation (10 atoms, 25 k-points, 4 steps): 41 s on 16 vCPUs (AMD EPYC)"}, {"method": "HSE06", "program": "VASP 6.6.1", "values": {"formation energy": -1.423}, "minus_measured": {"formation energy": 0.136}, "volume_above_measured_percent": 2.1}, {"method": "HSE06+D3", "program": "our DFT code", "values": {"formation energy": -1.442}, "minus_measured": {"formation energy": 0.117}, "volume_above_measured_percent": 0.1, "vCPU_hours": 0.21, "longest_run": "Our DFT code, r²SCAN+rVV10 single point (10 atoms, 108 k-points, spin-polarised): 24 s on 4 vCPUs (AMD EPYC)"}, {"method": "HSEsol", "program": "our DFT code", "values": {"formation energy": -1.474}, "minus_measured": {"formation energy": 0.085}, "volume_above_measured_percent": -1.5, "vCPU_hours": 0.16, "longest_run": "Our DFT code, HSEsol relaxation (10 atoms, 25 k-points, 4 steps): 16 s on 16 vCPUs (AMD EPYC)"}, {"method": "PBE0", "program": "our DFT code", "values": {"formation energy": -1.429}, "minus_measured": {"formation energy": 0.13}, "volume_above_measured_percent": 1.9, "vCPU_hours": 0.18, "longest_run": "Our DFT code, PBE0 relaxation (10 atoms, 25 k-points, 4 steps): 19 s on 16 vCPUs (AMD EPYC)"}, {"method": "r²SCAN0", "program": "our DFT code", "values": {"formation energy": -1.54}, "minus_measured": {"formation energy": 0.019}, "volume_above_measured_percent": -0.6, "vCPU_hours": 0.17, "longest_run": "Our DFT code, r²SCAN0 relaxation (10 atoms, 25 k-points, 4 steps): 18 s on 16 vCPUs (AMD EPYC)"}, {"method": "r²SCANh", "program": "our DFT code", "values": {"formation energy": -1.521}, "minus_measured": {"formation energy": 0.038}, "volume_above_measured_percent": 0.3, "vCPU_hours": 0.17, "longest_run": "Our DFT code, r²SCANh relaxation (10 atoms, 25 k-points, 4 steps): 19 s on 16 vCPUs (AMD EPYC)"}], "the RPA": [{"method": "RPA", "program": "VASP 6.6.1", "structure_from": "r²SCAN", "uncertainty_of_the_calculation": {"formation energy": 0.03, "cohesive energy": 0.05}, "notes": ["The RPA's orbitals, r²SCAN's and not PBEsol's, were chosen here partly because they matched measured energies and volumes slightly better, in tests that may have included this crystal."], "values": {"formation energy": -1.49, "cohesive energy": 4.59}, "minus_measured": {"formation energy": 0.07, "cohesive energy": -0.24}}], "quantum Monte Carlo and coupled clusters": [{"method": "AFQMC", "program": "Our DFT code; VASP 6.6.1", "structure_from": "r²SCAN", "uncertainty_of_the_calculation": {"cohesive energy": 0.09}, "notes": ["Our DFT code calculated the energy by auxiliary-field quantum Monte Carlo (AFQMC) for the structure that r²SCAN relaxed, in a supercell of 10 atoms at one k-point, with a basis made from PBEsol's orbitals. VASP carried it to the infinite crystal by the random-phase approximation (RPA) on Hartree–Fock orbitals."], "values": {"cohesive energy": 4.89}, "minus_measured": {"cohesive energy": 0.06}}, {"method": "diffusion Monte Carlo", "program": "QMCPACK 4.4.0; Quantum ESPRESSO 7.5", "structure_from": "r²SCAN", "uncertainty_of_the_calculation": {"cohesive energy": 0.08}, "values": {"cohesive energy": 4.87}, "minus_measured": {"cohesive energy": 0.04}}]}, "without_a_value": [{"methods": ["AM05 in VASP"], "why": "It ran, and gave no value of this that we count. Its report says: Elemental C couldn't be calculated in AM05, so there is no formation energy."}, {"methods": ["r²SCAN-L in VASP"], "why": "Our set-up doesn't run it."}, {"methods": ["OFR2 in VASP"], "why": "Our set-up doesn't run it."}]}